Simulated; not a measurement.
{"formula": "Fe3Ga", "space_group": "Fm-3m", "property": "magnetic order and moments", "units": {}, "notes": ["A real order can be non-collinear, or repeat over a longer distance than any of the few arrangements that are calculated.", "The starting structure is a calculated one from the Materials Project, with 4 atoms in the primitive cell.", "Fe–Ga crystals of this composition are usually body-centred cubic, and only partly ordered. This is their fully ordered form, in Fm-3m, with the same cubic axes.", "Each ground state has the lowest of a few collinear magnetic orders, which needn't be the real crystal's.", "A method without structure_from relaxed the crystal itself. Its time sums all of its runs on this crystal, with any search of magnetic orders. A method with structure_from starts from that ground state, whose runs its time leaves out, and so does one with relaxed_again_from, which then relaxes the crystal by its own method. Runs on elements and free atoms, which many crystals share, are mostly left out too. Machines differ, so like runs' times can differ severalfold. K-points are counted before symmetry."], "measured": [{"quantity": "magnetic order", "value": "ferromagnetic", "source": "quoted by Ruvalcaba et al., arXiv:2006.00647, 2020"}], "calculated": {"the local density approximation": [{"method": "LDA, among collinear orders", "program": "our DFT code", "values": {"magnetic order": "ferromagnetic"}, "vCPU_hours": 0.7, "longest_run": "Our DFT code, LDA single point (8 atoms, 512 k-points, spin-polarised, light settings): 79 s on 4 vCPUs (Intel Xeon)"}], "GGAs": [{"method": "AM05, among collinear orders", "program": "VASP 6.6.1", "values": {"magnetic order": "ferromagnetic"}}, {"method": "BLYP, among collinear orders", "program": "our DFT code", "values": {"magnetic order": "ferromagnetic"}, "vCPU_hours": 0.86, "longest_run": "Our DFT code, BLYP single point (8 atoms, 432 k-points, spin-polarised, light settings): 90 s on 4 vCPUs (Intel Xeon)"}, {"method": "PBE, among collinear orders", "program": "our DFT code", "values": {"magnetic order": "ferromagnetic"}, "vCPU_hours": 0.67, "longest_run": "Our DFT code, PBE single point (8 atoms, 432 k-points, spin-polarised, light settings): 92 s on 4 vCPUs (Intel Xeon)"}, {"method": "PBEsol, among collinear orders", "program": "our DFT code", "values": {"magnetic order": "ferromagnetic"}, "vCPU_hours": 0.66, "longest_run": "Our DFT code, PBEsol single point (8 atoms, 512 k-points, spin-polarised, light settings): 37 s on 4 vCPUs (Intel Xeon)"}, {"method": "revPBE, among collinear orders", "program": "our DFT code", "values": {"magnetic order": "ferromagnetic"}, "vCPU_hours": 0.62, "longest_run": "Our DFT code, revPBE single point (8 atoms, 432 k-points, spin-polarised, light settings): 96 s on 4 vCPUs (Intel Xeon)"}, {"method": "RPBE, among collinear orders", "program": "our DFT code", "values": {"magnetic order": "ferromagnetic"}, "vCPU_hours": 0.69, "longest_run": "Our DFT code, RPBE single point (8 atoms, 432 k-points, spin-polarised, light settings): 1.9 min on 4 vCPUs (Intel Xeon)"}], "GGAs with dispersion forces": [{"method": "BEEF-vdW, among collinear orders", "program": "VASP 6.6.1", "values": {"magnetic order": "ferromagnetic"}}, {"method": "optB86b-vdW, among collinear orders", "program": "VASP 6.6.1", "values": {"magnetic order": "ferromagnetic"}}, {"method": "optB88-vdW, among collinear orders", "program": "VASP 6.6.1", "values": {"magnetic order": "ferromagnetic"}}, {"method": "PBE+D3, among collinear orders", "program": "our DFT code", "values": {"magnetic order": "ferromagnetic"}, "vCPU_hours": 0.7, "longest_run": "Our DFT code, PBE+D3 single point (4 atoms, 9×9×9 k-mesh, spin-polarised, light settings): 37 s on 4 vCPUs (Intel Xeon)"}, {"method": "rev-vdW-DF2, among collinear orders", "program": "VASP 6.6.1", "values": {"magnetic order": "ferromagnetic"}}, {"method": "revPBE+D3, among collinear orders", "program": "our DFT code", "values": {"magnetic order": "ferromagnetic"}, "vCPU_hours": 0.6, "longest_run": "Our DFT code, revPBE+D3 single point (4 atoms, 9×9×9 k-mesh, spin-polarised, light settings): 32 s on 4 vCPUs (Intel Xeon)"}, {"method": "rVV10, among collinear orders", "program": "VASP 6.6.1", "values": {"magnetic order": "ferromagnetic"}}, {"method": "vdW-DF-cx, among collinear orders", "program": "VASP 6.6.1", "values": {"magnetic order": "ferromagnetic"}}, {"method": "vdW-DF2, among collinear orders", "program": "VASP 6.6.1", "values": {"magnetic order": "ferromagnetic"}}, {"method": "vdW-DF3-opt2, among collinear orders", "program": "VASP 6.6.1", "values": {"magnetic order": "ferromagnetic"}}], "meta-GGAs": [{"method": "LAK, among collinear orders", "program": "VASP 6.6.1", "values": {"magnetic order": "ferromagnetic"}}, {"method": "MS2, among collinear orders", "program": "VASP 6.6.1", "qualified_as": {"magnetic order": "undecided"}, "notes": ["In our tests on magnetic metals, MS2's runs in VASP on one structure settled in states up to 0.17 eV per atom apart."], "values": {"magnetic order": "ferrimagnetic"}}, {"method": "OFR2, among collinear orders", "program": "VASP 6.6.1", "values": {"magnetic order": "ferromagnetic"}}, {"method": "revTPSS, among collinear orders", "program": "VASP 6.6.1", "values": {"magnetic order": "ferromagnetic"}}, {"method": "r²SCAN+D3, among collinear orders", "program": "our DFT code", "notes": ["In our tests, without D3, r²SCAN made most magnetic metals' net moments too large, a few by over half. A weak moment can be several times too large, and even a large one may not be real."], "values": {"magnetic order": "ferromagnetic"}, "vCPU_hours": 0.74, "longest_run": "Our DFT code, r²SCAN+D3 relaxation (16 atoms, 210 k-points, spin-polarised, 10 steps): 29 s on 16 vCPUs (Intel Xeon)"}, {"method": "r²SCAN+D4, among collinear orders", "program": "our DFT code", "notes": ["In our tests, without D4, r²SCAN made most magnetic metals' net moments too large, a few by over half. A weak moment can be several times too large, and even a large one may not be real."], "values": {"magnetic order": "ferromagnetic"}, "vCPU_hours": 0.74, "longest_run": "Our DFT code, r²SCAN+D4 relaxation (16 atoms, 210 k-points, spin-polarised, 11 steps): 28 s on 16 vCPUs (AMD EPYC)"}, {"method": "r²SCAN+rVV10, among collinear orders", "program": "our DFT code", "notes": ["In our tests, without rVV10, r²SCAN made most magnetic metals' net moments too large, a few by over half. A weak moment can be several times too large, and even a large one may not be real."], "values": {"magnetic order": "ferromagnetic"}, "vCPU_hours": 0.76, "longest_run": "Our DFT code, r²SCAN+rVV10 relaxation (16 atoms, 210 k-points, spin-polarised, 10 steps): 32 s on 16 vCPUs (Intel Xeon)"}, {"method": "r²SCAN, among collinear orders", "program": "our DFT code", "notes": ["In our tests r²SCAN made most magnetic metals' net moments too large, a few by over half. A weak moment can be several times too large, and even a large one may not be real."], "values": {"magnetic order": "ferromagnetic"}, "vCPU_hours": 0.75, "longest_run": "Our DFT code, r²SCAN relaxation (16 atoms, 210 k-points, spin-polarised, 11 steps): 44 s on 16 vCPUs (Intel Xeon)"}, {"method": "r²SCAN, among collinear orders", "program": "VASP 6.6.1", "notes": ["In our tests r²SCAN made most magnetic metals' net moments too large, a few by over half. A weak moment can be several times too large, and even a large one may not be real."], "values": {"magnetic order": "ferromagnetic"}}], "hybrid functionals": [{"method": "B3LYP, among a few collinear orders from r²SCAN's search", "program": "our DFT code", "qualified_as": {"magnetic order": "undecided"}, "notes": ["In a magnetic alloy or element, B3LYP has several states of the d orbitals, and one of lower symmetry may lie below this one. In our tests in HSE06 one did in four of eight such metals, by 0.04 to 0.21 eV per atom. Opposed spins can themselves lower the symmetry and reach such a state, so the difference between the two orders may be off by as much."], "values": {"magnetic order": "ferromagnetic"}, "vCPU_hours": 14, "longest_run": "Our DFT code, B3LYP relaxation (8 atoms, 256 k-points, spin-polarised, 6 steps): 20 min on 16 vCPUs (AMD EPYC)"}, {"method": "HSE06+D3, among a few collinear orders from r²SCAN's search", "program": "our DFT code", "notes": ["In a magnetic alloy or element, HSE06+D3 has several states of the d orbitals, and one of lower symmetry may lie below this one. In our tests in HSE06 one did in four of eight such metals, by 0.04 to 0.21 eV per atom. Opposed spins can themselves lower the symmetry and reach such a state, so the difference between the two orders may be off by as much."], "values": {"magnetic order": "ferromagnetic"}, "vCPU_hours": 9.1, "longest_run": "Our DFT code, HSE06+D3 relaxation (8 atoms, 256 k-points, spin-polarised, 7 steps): 20 min on 16 vCPUs (Intel Xeon)"}, {"method": "HSE06, among a few collinear orders from r²SCAN's search", "program": "our DFT code", "qualified_as": {"magnetic order": "undecided"}, "notes": ["In a magnetic alloy or element, HSE06 has several states of the d orbitals, and one of lower symmetry may lie below this one. In our tests in HSE06 one did in four of eight such metals, by 0.04 to 0.21 eV per atom. Opposed spins can themselves lower the symmetry and reach such a state, so the difference between the two orders may be off by as much."], "values": {"magnetic order": "ferromagnetic"}, "vCPU_hours": 7.6, "longest_run": "Our DFT code, HSE06 relaxation (8 atoms, 256 k-points, spin-polarised, 6 steps): 13 min on 16 vCPUs (AMD EPYC)"}, {"method": "HSEsol, among a few collinear orders from r²SCAN's search", "program": "our DFT code", "notes": ["In a magnetic alloy or element, HSEsol has several states of the d orbitals, and one of lower symmetry may lie below this one. In our tests in HSE06 one did in four of eight such metals, by 0.04 to 0.21 eV per atom. Opposed spins can themselves lower the symmetry and reach such a state, so the difference between the two orders may be off by as much."], "values": {"magnetic order": "ferromagnetic"}, "vCPU_hours": 7.1, "longest_run": "Our DFT code, HSEsol relaxation (8 atoms, 256 k-points, spin-polarised, 5 steps): 11 min on 16 vCPUs (Intel Xeon)"}, {"method": "PBE0, among a few collinear orders from r²SCAN's search", "program": "our DFT code", "notes": ["In a magnetic alloy or element, PBE0 has several states of the d orbitals, and one of lower symmetry may lie below this one. In our tests in HSE06 one did in four of eight such metals, by 0.04 to 0.21 eV per atom. Opposed spins can themselves lower the symmetry and reach such a state, so the difference between the two orders may be off by as much."], "values": {"magnetic order": "ferromagnetic"}, "vCPU_hours": 14, "longest_run": "Our DFT code, PBE0 single point (8 atoms, 256 k-points, spin-polarised): 16 min on 16 vCPUs (AMD EPYC)"}, {"method": "r²SCAN0, among a few collinear orders from r²SCAN's search", "program": "our DFT code", "qualified_as": {"magnetic order": "undecided"}, "notes": ["In a magnetic alloy or element, r²SCAN0 has several states of the d orbitals, and one of lower symmetry may lie below this one. In our tests in HSE06 one did in four of eight such metals, by 0.04 to 0.21 eV per atom. Opposed spins can themselves lower the symmetry and reach such a state, so the difference between the two orders may be off by as much."], "values": {"magnetic order": "ferromagnetic"}, "vCPU_hours": 18, "longest_run": "Our DFT code, r²SCAN0 relaxation (8 atoms, 256 k-points, spin-polarised, 8 steps): 37 min on 16 vCPUs (AMD EPYC)"}, {"method": "r²SCANh, among a few collinear orders from r²SCAN's search", "program": "our DFT code", "notes": ["In a magnetic alloy or element, r²SCANh has several states of the d orbitals, and one of lower symmetry may lie below this one. In our tests in HSE06 one did in four of eight such metals, by 0.04 to 0.21 eV per atom. Opposed spins can themselves lower the symmetry and reach such a state, so the difference between the two orders may be off by as much."], "values": {"magnetic order": "ferromagnetic"}, "vCPU_hours": 12, "longest_run": "Our DFT code, r²SCANh single point (8 atoms, 256 k-points, spin-polarised): 19 min on 16 vCPUs (Intel Xeon)"}]}, "without_a_value": [{"methods": ["PBE+U in our DFT code"], "why": "Our set-up doesn't run it: PBE+U's Hubbard U and elements' energies were fitted to oxides, and don't hold in an alloy."}, {"methods": ["SCAN in VASP"], "why": "Our set-up doesn't run it."}]}